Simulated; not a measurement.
{"formula": "MoI2", "space_group": "Cmce", "property": "cell", "units": {"volume": "Å³ per atom", "a": "Å", "b": "Å", "c": "Å"}, "notes": ["The measured volume is a single paper's, mostly at room temperature, and other papers' can differ from it by 1 or 2%.", "A calculated cell leaves out zero-point and thermal expansion, unless its method names them.", "The starting structure is a measured one from the Crystallography Open Database, with 36 atoms in the primitive cell.", "The ground states with a U are in r²SCAN+U+rVV10 (U = 2.7 eV on Mo) and PBE+U (U = 4.38 eV on Mo).", "Each ground state has the lowest of a few collinear magnetic orders, which needn't be the real crystal's.", "A method without structure_from relaxed the crystal itself. Its time sums all of its runs on this crystal, with any search of magnetic orders. A method with structure_from starts from that ground state, whose runs its time leaves out, and so does one with relaxed_again_from, which then relaxes the crystal by its own method. Runs on elements and free atoms, which many crystals share, are mostly left out too. Machines differ, so like runs' times can differ severalfold. K-points are counted before symmetry."], "notes_on_several_methods": [{"methods": ["MACE-MPA-0 (a learned potential that was trained on PBE), at its own relaxed structure and not DFT's", "PET-MAD (a learned potential that was trained on r²SCAN), at its own relaxed structure and not DFT's", "PET-OMat (a learned potential that was trained on PBE), at its own relaxed structure and not DFT's", "PET-OMATPES (a learned potential that was trained on r²SCAN), at its own relaxed structure and not DFT's"], "note": "If its parts are held together only weakly, the volume can be far off, since the energy then changes little with the gaps between them and no potential has dispersion."}], "caution": "Some of these results are doubtful; see the notes after them.", "measured": [{"quantity": "volume", "value": 34.64, "conditions": "at an unlisted temperature", "source": "Zhurnal Neorganicheskoi Khimii 26, 1964, 1981; COD 1529547"}, {"quantity": "a", "value": 15.803, "conditions": "at an unlisted temperature", "source": "Zhurnal Neorganicheskoi Khimii 26, 1964, 1981; COD 1529547"}, {"quantity": "b", "value": 12.562, "conditions": "at an unlisted temperature", "source": "Zhurnal Neorganicheskoi Khimii 26, 1964, 1981; COD 1529547"}, {"quantity": "c", "value": 12.562, "conditions": "at an unlisted temperature", "source": "Zhurnal Neorganicheskoi Khimii 26, 1964, 1981; COD 1529547"}], "calculated": {"learned potentials": [{"method": "MACE-MPA-0 (a learned potential that was trained on PBE), at its own relaxed structure and not DFT's", "program": "UPET 0.3.1; MACE 0.3.16; ASE 3.30", "calculation": "a look by learned potentials", "values": {"volume": 38.06}, "minus_measured": {"volume": 3.42}, "vCPU_hours": 0.32, "longest_run": "The learned potentials MACE-MPA-0, PET-MAD, PET-OMat and PET-OMATPES, relaxation in each (48 atoms): 89 s on 4 vCPUs (AMD EPYC)", "time_is_shared_with": ["PET-MAD", "PET-OMATPES", "PET-OMat"]}, {"method": "PET-MAD (a learned potential that was trained on r²SCAN), at its own relaxed structure and not DFT's", "program": "UPET 0.3.1; MACE 0.3.16; ASE 3.30", "calculation": "a look by learned potentials", "values": {"volume": 37.34}, "minus_measured": {"volume": 2.7}, "vCPU_hours": 0.32, "longest_run": "The learned potentials MACE-MPA-0, PET-MAD, PET-OMat and PET-OMATPES, relaxation in each (48 atoms): 89 s on 4 vCPUs (AMD EPYC)", "time_is_shared_with": ["PET-OMATPES", "PET-OMat", "MACE-MPA-0"]}, {"method": "PET-OMat (a learned potential that was trained on PBE), at its own relaxed structure and not DFT's", "program": "UPET 0.3.1; MACE 0.3.16; ASE 3.30", "calculation": "a look by learned potentials", "values": {"volume": 40.46}, "minus_measured": {"volume": 5.82}, "vCPU_hours": 0.32, "longest_run": "The learned potentials MACE-MPA-0, PET-MAD, PET-OMat and PET-OMATPES, relaxation in each (48 atoms): 89 s on 4 vCPUs (AMD EPYC)", "time_is_shared_with": ["PET-MAD", "PET-OMATPES", "MACE-MPA-0"]}, {"method": "PET-OMATPES (a learned potential that was trained on r²SCAN), at its own relaxed structure and not DFT's", "program": "UPET 0.3.1; MACE 0.3.16; ASE 3.30", "calculation": "a look by learned potentials", "values": {"volume": 37.31}, "minus_measured": {"volume": 2.67}, "vCPU_hours": 0.32, "longest_run": "The learned potentials MACE-MPA-0, PET-MAD, PET-OMat and PET-OMATPES, relaxation in each (48 atoms): 89 s on 4 vCPUs (AMD EPYC)", "time_is_shared_with": ["PET-MAD", "PET-OMat", "MACE-MPA-0"]}], "the local density approximation": [{"method": "LDA", "program": "our DFT code", "values": {"volume": 32.87, "a": 15.482, "b": 12.362, "c": 12.364}, "minus_measured": {"volume": -1.77, "a": -0.321, "b": -0.2, "c": -0.198}, "volume_above_measured_percent": -5.1, "magnetic_order": "none", "vCPU_hours": 1.0, "longest_run": "Our DFT code, LDA relaxation (36 atoms, 8 k-points, 6 steps): 63 s on 16 vCPUs (AMD EPYC)"}], "GGAs": [{"method": "AM05", "program": "VASP 6.6.1", "caution": "Some of these results are doubtful; see the notes after them.", "values": {"volume": 40.36, "a": 17.89, "b": 12.749, "c": 12.742}, "minus_measured": {"volume": 5.72, "a": 2.087, "b": 0.187, "c": 0.18}, "volume_above_measured_percent": 16.5, "magnetic_order": "none"}, {"method": "BLYP", "program": "our DFT code", "caution": "Some of these results are doubtful; see the notes after them.", "values": {"volume": 47.39, "a": 19.203, "b": 13.33, "c": 13.328}, "minus_measured": {"volume": 12.75, "a": 3.4, "b": 0.768, "c": 0.766}, "volume_above_measured_percent": 36.8, "magnetic_order": "none", "vCPU_hours": 1.3, "longest_run": "Our DFT code, BLYP single point (36 atoms, 8 k-points, spin-polarised): 3.2 min on 4 vCPUs (Intel Xeon)"}, {"method": "PBE", "program": "VASP 6.6.1", "caution": "Some of these results are doubtful; see the notes after them.", "values": {"volume": 40.22, "a": 17.476, "b": 12.877, "c": 12.868}, "minus_measured": {"volume": 5.58, "a": 1.673, "b": 0.315, "c": 0.306}, "volume_above_measured_percent": 16.1, "magnetic_order": "none"}, {"method": "PBE", "program": "our DFT code", "caution": "Some of these results are doubtful; see the notes after them.", "values": {"volume": 40.2, "a": 17.475, "b": 12.872, "c": 12.867}, "minus_measured": {"volume": 5.56, "a": 1.672, "b": 0.31, "c": 0.305}, "volume_above_measured_percent": 16.1, "magnetic_order": "none", "vCPU_hours": 1.9, "longest_run": "Our DFT code, PBE single point (36 atoms, 8 k-points, spin-polarised): 3.2 min on 4 vCPUs (Intel Xeon)"}, {"method": "PBEsol", "program": "our DFT code", "values": {"volume": 35.44, "a": 16.231, "b": 12.544, "c": 12.531}, "minus_measured": {"volume": 0.8, "a": 0.428, "b": -0.018, "c": -0.031}, "volume_above_measured_percent": 2.3, "magnetic_order": "none", "vCPU_hours": 0.76, "longest_run": "Our DFT code, PBEsol single point with band energies (36 atoms, 8 k-points, bands at 6 k-points): 72 s on 4 vCPUs (Intel Xeon)"}, {"method": "PBEsol", "program": "VASP 6.6.1", "values": {"volume": 35.45, "a": 16.227, "b": 12.547, "c": 12.537}, "minus_measured": {"volume": 0.81, "a": 0.424, "b": -0.015, "c": -0.025}, "volume_above_measured_percent": 2.4, "magnetic_order": "none"}, {"method": "revPBE", "program": "our DFT code", "caution": "Some of these results are doubtful; see the notes after them.", "values": {"volume": 46.92, "a": 19.43, "b": 13.185, "c": 13.185}, "minus_measured": {"volume": 12.28, "a": 3.627, "b": 0.623, "c": 0.623}, "volume_above_measured_percent": 35.5, "magnetic_order": "none", "vCPU_hours": 1.2, "longest_run": "Our DFT code, revPBE single point with band energies (36 atoms, 8 k-points, bands at 26 k-points): 46 s on 16 vCPUs (Intel Xeon)"}, {"method": "RPBE", "program": "our DFT code", "caution": "Some of these results are doubtful; see the notes after them.", "values": {"volume": 46.66, "a": 19.209, "b": 13.226, "c": 13.225}, "minus_measured": {"volume": 12.02, "a": 3.406, "b": 0.664, "c": 0.663}, "volume_above_measured_percent": 34.7, "magnetic_order": "none", "vCPU_hours": 1.0, "longest_run": "Our DFT code, RPBE relaxation (36 atoms, 8 k-points, 9 steps): 54 s on 16 vCPUs (AMD EPYC)"}], "GGAs with dispersion forces": [{"method": "BEEF-vdW", "program": "VASP 6.6.1", "values": {"volume": 39.02, "a": 16.916, "b": 12.888, "c": 12.885}, "minus_measured": {"volume": 4.38, "a": 1.113, "b": 0.326, "c": 0.323}, "volume_above_measured_percent": 12.6, "magnetic_order": "none"}, {"method": "optB86b-vdW", "program": "VASP 6.6.1", "values": {"volume": 34.73, "a": 15.766, "b": 12.598, "c": 12.589}, "minus_measured": {"volume": 0.09, "a": -0.037, "b": 0.036, "c": 0.027}, "volume_above_measured_percent": 0.3, "magnetic_order": "none"}, {"method": "optB88-vdW", "program": "VASP 6.6.1", "values": {"volume": 35.38, "a": 15.848, "b": 12.682, "c": 12.676}, "minus_measured": {"volume": 0.74, "a": 0.045, "b": 0.12, "c": 0.114}, "volume_above_measured_percent": 2.2, "magnetic_order": "none"}, {"method": "PBE+D3", "program": "our DFT code", "values": {"volume": 33.97, "a": 15.589, "b": 12.528, "c": 12.523}, "minus_measured": {"volume": -0.67, "a": -0.214, "b": -0.034, "c": -0.039}, "volume_above_measured_percent": -1.9, "magnetic_order": "none", "vCPU_hours": 1.3, "longest_run": "Our DFT code, PBE+D3 single point (36 atoms, 8 k-points, spin-polarised): 3.2 min on 4 vCPUs (Intel Xeon)"}, {"method": "rev-vdW-DF2", "program": "VASP 6.6.1", "values": {"volume": 34.88, "a": 15.805, "b": 12.608, "c": 12.602}, "minus_measured": {"volume": 0.24, "a": 0.002, "b": 0.046, "c": 0.04}, "volume_above_measured_percent": 0.7, "magnetic_order": "none"}, {"method": "revPBE+D3", "program": "our DFT code", "values": {"volume": 32.82, "a": 15.243, "b": 12.457, "c": 12.446}, "minus_measured": {"volume": -1.82, "a": -0.56, "b": -0.105, "c": -0.116}, "volume_above_measured_percent": -5.2, "magnetic_order": "none", "vCPU_hours": 0.85, "longest_run": "Our DFT code, revPBE+D3 single point (36 atoms, 8 k-points, spin-polarised): 46 s on 4 vCPUs (AMD EPYC)"}, {"method": "rVV10", "program": "VASP 6.6.1", "values": {"volume": 35.49, "a": 15.761, "b": 12.732, "c": 12.734}, "minus_measured": {"volume": 0.85, "a": -0.042, "b": 0.17, "c": 0.172}, "volume_above_measured_percent": 2.5, "magnetic_order": "none"}, {"method": "vdW-DF-cx", "program": "VASP 6.6.1", "values": {"volume": 34.39, "a": 15.751, "b": 12.546, "c": 12.53}, "minus_measured": {"volume": -0.25, "a": -0.052, "b": -0.016, "c": -0.032}, "volume_above_measured_percent": -0.7, "magnetic_order": "none"}, {"method": "vdW-DF2", "program": "VASP 6.6.1", "values": {"volume": 39.17, "a": 16.449, "b": 13.083, "c": 13.105}, "minus_measured": {"volume": 4.53, "a": 0.646, "b": 0.521, "c": 0.543}, "volume_above_measured_percent": 13.1, "magnetic_order": "none"}, {"method": "vdW-DF3-opt2", "program": "VASP 6.6.1", "values": {"volume": 34.45, "a": 15.693, "b": 12.574, "c": 12.57}, "minus_measured": {"volume": -0.19, "a": -0.11, "b": 0.012, "c": 0.008}, "volume_above_measured_percent": -0.5, "magnetic_order": "none"}], "meta-GGAs": [{"method": "LAK", "program": "VASP 6.6.1", "values": {"volume": 38.05, "a": 16.417, "b": 12.919, "c": 12.917}, "minus_measured": {"volume": 3.41, "a": 0.614, "b": 0.357, "c": 0.355}, "volume_above_measured_percent": 9.9, "magnetic_order": "none"}, {"method": "MS2", "program": "VASP 6.6.1", "values": {"volume": 37.99, "a": 16.906, "b": 12.724, "c": 12.714}, "minus_measured": {"volume": 3.35, "a": 1.103, "b": 0.162, "c": 0.152}, "volume_above_measured_percent": 9.7, "magnetic_order": "none"}, {"method": "OFR2", "program": "VASP 6.6.1", "values": {"volume": 35.81, "a": 16.199, "b": 12.618, "c": 12.613}, "minus_measured": {"volume": 1.17, "a": 0.396, "b": 0.056, "c": 0.051}, "volume_above_measured_percent": 3.4, "magnetic_order": "none"}, {"method": "revTPSS", "program": "VASP 6.6.1", "caution": "Some of these results are doubtful; see the notes after them.", "values": {"volume": 39.47, "a": 17.403, "b": 12.784, "c": 12.772}, "minus_measured": {"volume": 4.83, "a": 1.6, "b": 0.222, "c": 0.21}, "volume_above_measured_percent": 13.9, "magnetic_order": "none"}, {"method": "r²SCAN", "program": "our DFT code", "values": {"volume": 37.9, "a": 16.666, "b": 12.799, "c": 12.792}, "minus_measured": {"volume": 3.26, "a": 0.863, "b": 0.237, "c": 0.23}, "volume_above_measured_percent": 9.4, "magnetic_order": "none", "vCPU_hours": 1.3, "longest_run": "Our DFT code, r²SCAN single point with band energies (36 atoms, 8 k-points, bands at 24 k-points): 53 s on 16 vCPUs (Intel Xeon)"}, {"method": "r²SCAN", "program": "VASP 6.6.1", "values": {"volume": 37.92, "a": 16.677, "b": 12.799, "c": 12.792}, "minus_measured": {"volume": 3.28, "a": 0.874, "b": 0.237, "c": 0.23}, "volume_above_measured_percent": 9.5, "magnetic_order": "none"}, {"method": "r²SCAN", "program": "ABINIT 10.8.3", "values": {"volume": 37.98, "a": 16.651, "b": 12.806, "c": 12.823}, "minus_measured": {"volume": 3.34, "a": 0.848, "b": 0.244, "c": 0.261}, "volume_above_measured_percent": 9.6, "magnetic_order": "none"}, {"method": "r²SCAN+D3", "program": "our DFT code", "values": {"volume": 35.18, "a": 15.855, "b": 12.643, "c": 12.637}, "minus_measured": {"volume": 0.54, "a": 0.052, "b": 0.081, "c": 0.075}, "volume_above_measured_percent": 1.6, "magnetic_order": "none", "vCPU_hours": 1.1, "longest_run": "Our DFT code, r²SCAN+D3 single point with band energies (36 atoms, 8 k-points, bands at 22 k-points): 43 s on 16 vCPUs (Intel Xeon)"}, {"method": "r²SCAN+D4", "program": "our DFT code", "values": {"volume": 35.82, "a": 16.038, "b": 12.684, "c": 12.678}, "minus_measured": {"volume": 1.18, "a": 0.235, "b": 0.122, "c": 0.116}, "volume_above_measured_percent": 3.4, "magnetic_order": "none", "vCPU_hours": 1.4, "longest_run": "Our DFT code, r²SCAN+D4 single point with band energies (36 atoms, 8 k-points, bands at 25 k-points): 52 s on 16 vCPUs (AMD EPYC)"}, {"method": "r²SCAN+rVV10", "program": "our DFT code", "values": {"volume": 35.09, "a": 15.826, "b": 12.637, "c": 12.634}, "minus_measured": {"volume": 0.45, "a": 0.023, "b": 0.075, "c": 0.072}, "volume_above_measured_percent": 1.3, "magnetic_order": "none", "vCPU_hours": 0.73, "H100_GPU_hours": 0.0022, "longest_run": "Our DFT code, r²SCAN+rVV10 single point (36 atoms, 8 k-points, spin-polarised): 77 s on 4 vCPUs (Intel Xeon Platinum 8488C)"}, {"method": "r²SCAN-L", "program": "VASP 6.6.1", "values": {"volume": 37.73, "a": 16.577, "b": 12.804, "c": 12.8}, "minus_measured": {"volume": 3.09, "a": 0.774, "b": 0.242, "c": 0.238}, "volume_above_measured_percent": 8.9, "magnetic_order": "none"}, {"method": "SCAN", "program": "VASP 6.6.1", "values": {"volume": 37.27, "a": 16.487, "b": 12.771, "c": 12.745}, "minus_measured": {"volume": 2.63, "a": 0.684, "b": 0.209, "c": 0.183}, "volume_above_measured_percent": 7.6, "magnetic_order": "none"}], "functionals with a Hubbard U": [{"method": "PBE+U", "program": "our DFT code", "caution": "Some of these results are doubtful; see the notes after them.", "values": {"volume": 48.25}, "minus_measured": {"volume": 13.61}, "volume_above_measured_percent": 39.3, "magnetic_order": "ferrimagnetic, undecided", "vCPU_hours": 68, "longest_run": "Our DFT code, PBE+U search for the lowest filling of the orbitals (36 atoms, 4 k-points, spin-polarised, light settings): 40 min on 4 vCPUs (Intel Xeon)"}, {"method": "r²SCAN+U+rVV10", "program": "our DFT code", "values": {"volume": 35.19, "a": 15.809, "b": 12.66, "c": 12.659}, "minus_measured": {"volume": 0.55, "a": 0.006, "b": 0.098, "c": 0.097}, "volume_above_measured_percent": 1.6, "magnetic_order": "none", "vCPU_hours": 13, "longest_run": "Our DFT code, r²SCAN+U+rVV10 relaxation (36 atoms, 8 k-points, spin-polarised, 16 steps): 5.0 min on 16 vCPUs (Intel Xeon)"}], "hybrid functionals": [{"method": "B3LYP", "program": "our DFT code", "caution": "Some of these results are doubtful; see the notes after them.", "values": {"volume": 44.39, "a": 18.538, "b": 13.132, "c": 13.13}, "minus_measured": {"volume": 9.75, "a": 2.735, "b": 0.57, "c": 0.568}, "volume_above_measured_percent": 28.2, "magnetic_order": "none", "vCPU_hours": 2.9, "longest_run": "Our DFT code, B3LYP relaxation (36 atoms, 4 k-points, 6 steps): 91 s on 32 vCPUs (AMD EPYC)"}, {"method": "HSE06", "program": "our DFT code", "caution": "Some of these results are doubtful; see the notes after them.", "values": {"volume": 39.45, "a": 17.398, "b": 12.78, "c": 12.773}, "minus_measured": {"volume": 4.81, "a": 1.595, "b": 0.218, "c": 0.211}, "volume_above_measured_percent": 13.9, "magnetic_order": "none", "vCPU_hours": 3.5, "longest_run": "Our DFT code, r²SCAN single point with band energies (36 atoms, 8 k-points, bands at 26 k-points): 93 s on 16 vCPUs (AMD EPYC)"}, {"method": "HSE06+D3", "program": "our DFT code", "values": {"volume": 32.32, "a": 15.235, "b": 12.368, "c": 12.351}, "minus_measured": {"volume": -2.32, "a": -0.568, "b": -0.194, "c": -0.211}, "volume_above_measured_percent": -6.7, "magnetic_order": "none", "vCPU_hours": 5.1, "longest_run": "Our DFT code, HSE06+D3 relaxation (36 atoms, 8 k-points, 7 steps): 6.5 min on 32 vCPUs (AMD EPYC)"}, {"method": "HSEsol", "program": "our DFT code", "values": {"volume": 36.02, "a": 16.454, "b": 12.561, "c": 12.549}, "minus_measured": {"volume": 1.38, "a": 0.651, "b": -0.001, "c": -0.013}, "volume_above_measured_percent": 4.0, "magnetic_order": "none", "vCPU_hours": 16, "longest_run": "Our DFT code, HSEsol relaxation (36 atoms, 4 k-points, 7 steps): 24 min on 32 vCPUs (AMD EPYC)"}, {"method": "PBE0", "program": "our DFT code", "caution": "Some of these results are doubtful; see the notes after them.", "values": {"volume": 39.48, "a": 17.415, "b": 12.779, "c": 12.772}, "minus_measured": {"volume": 4.84, "a": 1.612, "b": 0.217, "c": 0.21}, "volume_above_measured_percent": 14.0, "magnetic_order": "none", "vCPU_hours": 3.1, "longest_run": "Our DFT code, PBE0 relaxation (36 atoms, 4 k-points, 6 steps): 2.2 min on 32 vCPUs (Intel Xeon)"}, {"method": "r²SCAN0", "program": "our DFT code", "values": {"volume": 37.64, "a": 16.718, "b": 12.736, "c": 12.729}, "minus_measured": {"volume": 3.0, "a": 0.915, "b": 0.174, "c": 0.167}, "volume_above_measured_percent": 8.7, "magnetic_order": "none", "vCPU_hours": 3.3, "longest_run": "Our DFT code, r²SCAN0 relaxation (36 atoms, 4 k-points, 6 steps): 2.0 min on 32 vCPUs (AMD EPYC)"}, {"method": "r²SCANh", "program": "our DFT code", "values": {"volume": 37.82, "a": 16.682, "b": 12.78, "c": 12.774}, "minus_measured": {"volume": 3.18, "a": 0.879, "b": 0.218, "c": 0.212}, "volume_above_measured_percent": 9.2, "magnetic_order": "none", "vCPU_hours": 3.1, "longest_run": "Our DFT code, r²SCANh relaxation (36 atoms, 4 k-points, 6 steps): 1.9 min on 32 vCPUs (Intel Xeon)"}]}, "notes_on_the_results": {"notes_on_several_methods": [{"methods": ["AM05", "BLYP", "PBE", "revPBE", "RPBE", "revTPSS", "PBE+U", "B3LYP", "HSE06", "PBE0"], "note": "Its relaxation moved far from the starting structure, so its bonding may differ from the real crystal's."}, {"methods": ["BLYP", "revPBE", "RPBE", "PBE+U", "B3LYP"], "note": "Its layers, chains or molecules are all but unbound in this functional, so its volume probably depends on where the relaxation stopped."}]}}